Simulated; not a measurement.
{"formula": "LiCa3OsO6", "space_group": "R-3c", "property": "cell", "units": {"volume": "Å³ per atom", "a": "Å", "c": "Å"}, "notes": ["The measured volume is a single paper's, mostly at room temperature, and other papers' can differ from it by 1 or 2%.", "A calculated cell leaves out zero-point and thermal expansion, unless its method names them.", "The starting structure is a measured one from the Crystallography Open Database, with 22 atoms in the primitive cell.", "Each ground state has the lowest of a few collinear magnetic orders, which needn't be the real crystal's.", "A method without structure_from relaxed the crystal itself. Its time sums all of its runs on this crystal, with any search of magnetic orders. A method with structure_from starts from that ground state, whose runs its time leaves out, and so does one with relaxed_again_from, which then relaxes the crystal by its own method. Runs on elements and free atoms, which many crystals share, are mostly left out too. Machines differ, so like runs' times can differ severalfold. K-points are counted before symmetry."], "measured": [{"quantity": "volume", "value": 12.17, "conditions": "at 290 K", "source": "Shi et al., Journal of the American Chemical Society, 2010; COD 4102563"}, {"quantity": "a", "value": 9.274, "conditions": "at 290 K", "source": "Shi et al., Journal of the American Chemical Society, 2010; COD 4102563"}, {"quantity": "c", "value": 10.78, "conditions": "at 290 K", "source": "Shi et al., Journal of the American Chemical Society, 2010; COD 4102563"}], "calculated": {"the local density approximation": [{"method": "LDA", "program": "our DFT code", "values": {"volume": 11.38, "a": 9.066, "c": 10.551}, "minus_measured": {"volume": -0.79, "a": -0.208, "c": -0.229}, "volume_above_measured_percent": -6.5, "magnetic_order": "antiferromagnetic", "vCPU_hours": 1.3, "longest_run": "Our DFT code, LDA single point (44 atoms, 64 k-points, spin-polarised, light settings): 71 s on 16 vCPUs (Intel Xeon)"}], "GGAs": [{"method": "AM05", "program": "VASP 6.6.1", "values": {"volume": 11.92, "a": 9.207, "c": 10.716}, "minus_measured": {"volume": -0.25, "a": -0.067, "c": -0.064}, "volume_above_measured_percent": -2.0, "magnetic_order": "antiferromagnetic"}, {"method": "BLYP", "program": "our DFT code", "values": {"volume": 12.82, "a": 9.46, "c": 10.913}, "minus_measured": {"volume": 0.65, "a": 0.186, "c": 0.133}, "volume_above_measured_percent": 5.3, "magnetic_order": "antiferromagnetic", "vCPU_hours": 1.1, "longest_run": "Our DFT code, BLYP single point (22 atoms, 128 k-points, spin-polarised): 40 s on 4 vCPUs (Intel Xeon)"}, {"method": "PBE", "program": "our DFT code", "values": {"volume": 12.37, "a": 9.332, "c": 10.824}, "minus_measured": {"volume": 0.2, "a": 0.058, "c": 0.044}, "volume_above_measured_percent": 1.7, "magnetic_order": "antiferromagnetic", "vCPU_hours": 1.0, "longest_run": "Our DFT code, PBE single point (22 atoms, 128 k-points, spin-polarised): 44 s on 4 vCPUs (Intel Xeon)"}, {"method": "PBEsol", "program": "our DFT code", "values": {"volume": 11.84, "a": 9.187, "c": 10.692}, "minus_measured": {"volume": -0.33, "a": -0.087, "c": -0.088}, "volume_above_measured_percent": -2.7, "magnetic_order": "antiferromagnetic", "vCPU_hours": 1.4, "longest_run": "Our DFT code, PBEsol single point (44 atoms, 54 k-points, spin-polarised, light settings): 55 s on 16 vCPUs (Intel Xeon)"}, {"method": "revPBE", "program": "our DFT code", "values": {"volume": 12.76, "a": 9.432, "c": 10.932}, "minus_measured": {"volume": 0.59, "a": 0.158, "c": 0.152}, "volume_above_measured_percent": 4.9, "magnetic_order": "antiferromagnetic", "vCPU_hours": 0.75, "longest_run": "Our DFT code, revPBE single point with band energies (22 atoms, 128 k-points, bands at 100 k-points, spin-polarised): 40 s on 16 vCPUs (Intel Xeon)"}, {"method": "RPBE", "program": "our DFT code", "values": {"volume": 12.87, "a": 9.462, "c": 10.959}, "minus_measured": {"volume": 0.7, "a": 0.188, "c": 0.179}, "volume_above_measured_percent": 5.8, "magnetic_order": "antiferromagnetic", "vCPU_hours": 0.86, "longest_run": "Our DFT code, RPBE single point (44 atoms, 3×3×3 k-mesh, spin-polarised, light settings): 41 s on 4 vCPUs (Intel Xeon)"}], "GGAs with dispersion forces": [{"method": "BEEF-vdW", "program": "VASP 6.6.1", "values": {"volume": 12.6, "a": 9.398, "c": 10.868}, "minus_measured": {"volume": 0.43, "a": 0.124, "c": 0.088}, "volume_above_measured_percent": 3.5, "magnetic_order": "antiferromagnetic"}, {"method": "optB86b-vdW", "program": "VASP 6.6.1", "values": {"volume": 12.01, "a": 9.232, "c": 10.737}, "minus_measured": {"volume": -0.16, "a": -0.042, "c": -0.043}, "volume_above_measured_percent": -1.3, "magnetic_order": "antiferromagnetic"}, {"method": "optB88-vdW", "program": "VASP 6.6.1", "values": {"volume": 12.13, "a": 9.268, "c": 10.762}, "minus_measured": {"volume": -0.04, "a": -0.006, "c": -0.018}, "volume_above_measured_percent": -0.3, "magnetic_order": "antiferromagnetic"}, {"method": "PBE+D3", "program": "our DFT code", "values": {"volume": 11.99, "a": 9.236, "c": 10.711}, "minus_measured": {"volume": -0.18, "a": -0.038, "c": -0.069}, "volume_above_measured_percent": -1.5, "magnetic_order": "antiferromagnetic", "vCPU_hours": 1.0, "longest_run": "Our DFT code, PBE+D3 single point (22 atoms, 160 k-points, spin-polarised): 44 s on 4 vCPUs (Intel Xeon)"}, {"method": "rev-vdW-DF2", "program": "VASP 6.6.1", "values": {"volume": 12.04, "a": 9.241, "c": 10.748}, "minus_measured": {"volume": -0.13, "a": -0.033, "c": -0.032}, "volume_above_measured_percent": -1.0, "magnetic_order": "antiferromagnetic"}, {"method": "revPBE+D3", "program": "our DFT code", "values": {"volume": 11.97, "a": 9.236, "c": 10.698}, "minus_measured": {"volume": -0.2, "a": -0.038, "c": -0.082}, "volume_above_measured_percent": -1.6, "magnetic_order": "antiferromagnetic", "vCPU_hours": 1.0, "longest_run": "Our DFT code, revPBE+D3 single point (22 atoms, 160 k-points, spin-polarised): 41 s on 4 vCPUs (Intel Xeon)"}, {"method": "rVV10", "program": "VASP 6.6.1", "values": {"volume": 12.39, "a": 9.339, "c": 10.827}, "minus_measured": {"volume": 0.22, "a": 0.065, "c": 0.047}, "volume_above_measured_percent": 1.9, "magnetic_order": "antiferromagnetic"}, {"method": "vdW-DF-cx", "program": "VASP 6.6.1", "values": {"volume": 11.92, "a": 9.203, "c": 10.723}, "minus_measured": {"volume": -0.25, "a": -0.071, "c": -0.057}, "volume_above_measured_percent": -2.0, "magnetic_order": "antiferromagnetic"}, {"method": "vdW-DF2", "program": "VASP 6.6.1", "values": {"volume": 12.98, "a": 9.496, "c": 10.969}, "minus_measured": {"volume": 0.81, "a": 0.222, "c": 0.189}, "volume_above_measured_percent": 6.7, "magnetic_order": "antiferromagnetic"}, {"method": "vdW-DF3-opt2", "program": "VASP 6.6.1", "values": {"volume": 11.97, "a": 9.222, "c": 10.727}, "minus_measured": {"volume": -0.2, "a": -0.052, "c": -0.053}, "volume_above_measured_percent": -1.6, "magnetic_order": "antiferromagnetic"}], "meta-GGAs": [{"method": "LAK", "program": "VASP 6.6.1", "values": {"volume": 12.39, "a": 9.336, "c": 10.829}, "minus_measured": {"volume": 0.22, "a": 0.062, "c": 0.049}, "volume_above_measured_percent": 1.8, "magnetic_order": "antiferromagnetic"}, {"method": "MS2", "program": "VASP 6.6.1", "values": {"volume": 12.0, "a": 9.233, "c": 10.731}, "minus_measured": {"volume": -0.17, "a": -0.041, "c": -0.049}, "volume_above_measured_percent": -1.3, "magnetic_order": "antiferromagnetic"}, {"method": "r²SCAN", "program": "our DFT code", "values": {"volume": 12.08, "a": 9.254, "c": 10.748}, "minus_measured": {"volume": -0.09, "a": -0.02, "c": -0.032}, "volume_above_measured_percent": -0.7, "magnetic_order": "antiferromagnetic", "vCPU_hours": 0.75, "longest_run": "Our DFT code, r²SCAN single point (44 atoms, 32 k-points, spin-polarised, light settings): 65 s on 4 vCPUs (Intel Xeon 6975P-C)"}, {"method": "r²SCAN", "program": "VASP 6.6.1", "values": {"volume": 12.07, "a": 9.252, "c": 10.741}, "minus_measured": {"volume": -0.1, "a": -0.022, "c": -0.039}, "volume_above_measured_percent": -0.8, "magnetic_order": "antiferromagnetic"}, {"method": "r²SCAN+D3", "program": "our DFT code", "values": {"volume": 11.91, "a": 9.212, "c": 10.698}, "minus_measured": {"volume": -0.26, "a": -0.062, "c": -0.082}, "volume_above_measured_percent": -2.1, "magnetic_order": "antiferromagnetic", "vCPU_hours": 1.4, "longest_run": "Our DFT code, r²SCAN+D3 single point (44 atoms, 3×3×3 k-mesh, spin-polarised, light settings): 50 s on 16 vCPUs (Intel Xeon)"}, {"method": "r²SCAN+D4", "program": "our DFT code", "values": {"volume": 11.98, "a": 9.23, "c": 10.72}, "minus_measured": {"volume": -0.19, "a": -0.044, "c": -0.06}, "volume_above_measured_percent": -1.5, "magnetic_order": "antiferromagnetic", "vCPU_hours": 0.83, "longest_run": "Our DFT code, r²SCAN+D4 single point (22 atoms, 54 k-points, spin-polarised): 28 s on 4 vCPUs (Intel Xeon)"}, {"method": "r²SCAN+rVV10", "program": "our DFT code", "values": {"volume": 11.94, "a": 9.216, "c": 10.711}, "minus_measured": {"volume": -0.23, "a": -0.058, "c": -0.069}, "volume_above_measured_percent": -1.9, "magnetic_order": "antiferromagnetic", "vCPU_hours": 0.99, "longest_run": "Our DFT code, r²SCAN+rVV10 single point with band energies (22 atoms, 175 k-points, bands at 47 k-points, spin-polarised): 42 s on 16 vCPUs (Intel Xeon)"}, {"method": "SCAN", "program": "VASP 6.6.1", "values": {"volume": 11.98, "a": 9.23, "c": 10.717}, "minus_measured": {"volume": -0.19, "a": -0.044, "c": -0.063}, "volume_above_measured_percent": -1.5, "magnetic_order": "antiferromagnetic"}], "hybrid functionals": [{"method": "B3LYP", "program": "our DFT code", "values": {"volume": 12.47, "a": 9.373, "c": 10.816}, "minus_measured": {"volume": 0.3, "a": 0.099, "c": 0.036}, "volume_above_measured_percent": 2.5, "magnetic_order": "antiferromagnetic", "vCPU_hours": 4.6, "longest_run": "Our DFT code, B3LYP single point (22 atoms, 3×3×3 k-mesh, spin-polarised): 4.9 min on 16 vCPUs (Intel Xeon)"}, {"method": "HSE06", "program": "our DFT code", "values": {"volume": 12.09, "a": 9.264, "c": 10.736}, "minus_measured": {"volume": -0.08, "a": -0.01, "c": -0.044}, "volume_above_measured_percent": -0.6, "magnetic_order": "antiferromagnetic", "vCPU_hours": 4.4, "longest_run": "Our DFT code, HSE06 single point (22 atoms, 3×3×3 k-mesh, spin-polarised): 4.3 min on 16 vCPUs (Intel Xeon)"}, {"method": "HSE06+D3", "program": "our DFT code", "values": {"volume": 11.64, "a": 9.15, "c": 10.598}, "minus_measured": {"volume": -0.53, "a": -0.124, "c": -0.182}, "volume_above_measured_percent": -4.3, "magnetic_order": "antiferromagnetic", "vCPU_hours": 3.8, "longest_run": "Our DFT code, HSE06+D3 relaxation (22 atoms, 3×3×3 k-mesh, spin-polarised, 5 steps): 3.2 min on 16 vCPUs (Intel Xeon)"}, {"method": "HSEsol", "program": "our DFT code", "values": {"volume": 11.74, "a": 9.17, "c": 10.644}, "minus_measured": {"volume": -0.43, "a": -0.104, "c": -0.136}, "volume_above_measured_percent": -3.5, "magnetic_order": "antiferromagnetic", "vCPU_hours": 6.2, "longest_run": "Our DFT code, HSEsol relaxation (22 atoms, 3×3×3 k-mesh, spin-polarised, 6 steps): 8.3 min on 16 vCPUs (Intel Xeon)"}, {"method": "PBE0", "program": "our DFT code", "values": {"volume": 12.09, "a": 9.263, "c": 10.736}, "minus_measured": {"volume": -0.08, "a": -0.011, "c": -0.044}, "volume_above_measured_percent": -0.6, "magnetic_order": "antiferromagnetic", "vCPU_hours": 3.5, "longest_run": "Our DFT code, PBE0 single point (22 atoms, 3×3×3 k-mesh, spin-polarised): 2.2 min on 16 vCPUs (Intel Xeon)"}, {"method": "r²SCAN0", "program": "our DFT code", "values": {"volume": 11.92, "a": 9.219, "c": 10.687}, "minus_measured": {"volume": -0.25, "a": -0.055, "c": -0.093}, "volume_above_measured_percent": -2.0, "magnetic_order": "antiferromagnetic", "vCPU_hours": 3.9, "longest_run": "Our DFT code, r²SCAN0 relaxation (22 atoms, 3×3×3 k-mesh, spin-polarised, 5 steps): 3.2 min on 16 vCPUs (Intel Xeon)"}, {"method": "r²SCANh", "program": "our DFT code", "values": {"volume": 12.0, "a": 9.237, "c": 10.718}, "minus_measured": {"volume": -0.17, "a": -0.037, "c": -0.062}, "volume_above_measured_percent": -1.4, "magnetic_order": "antiferromagnetic", "vCPU_hours": 3.1, "longest_run": "Our DFT code, r²SCANh relaxation (22 atoms, 3×3×3 k-mesh, spin-polarised, 5 steps): 2.4 min on 16 vCPUs (Intel Xeon)"}]}, "without_a_value": [{"methods": ["revTPSS in VASP"], "why": "Our set-up doesn't run it."}, {"methods": ["OFR2 in VASP"], "why": "Our set-up doesn't run it."}]}